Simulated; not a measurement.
{"formula": "Cs2HfF6", "space_group": "P-3m1", "property": "cell", "units": {"volume": "Å³ per atom", "a": "Å", "c": "Å"}, "notes": ["The measured volume is a single paper's, mostly at room temperature, and other papers' can differ from it by 1 or 2%.", "A calculated cell leaves out zero-point and thermal expansion, unless its method names them.", "The starting structure is a measured one from the Crystallography Open Database, with 9 atoms in the primitive cell.", "A method without structure_from relaxed the crystal itself. Its time sums all of its runs on this crystal, with any search of magnetic orders. A method with structure_from starts from that ground state, whose runs its time leaves out, and so does one with relaxed_again_from, which then relaxes the crystal by its own method. Runs on elements and free atoms, which many crystals share, are mostly left out too. Machines differ, so like runs' times can differ severalfold. K-points are counted before symmetry."], "measured": [{"quantity": "volume", "value": 19.64, "conditions": "at an unlisted temperature", "source": "Bode and Teufer, Zeitschrift für anorganische und allgemeine Chemie 283, 18, 1956; COD 1534289"}, {"quantity": "a", "value": 6.39, "conditions": "at an unlisted temperature", "source": "Bode and Teufer, Zeitschrift für anorganische und allgemeine Chemie 283, 18, 1956; COD 1534289"}, {"quantity": "c", "value": 5, "conditions": "at an unlisted temperature", "source": "Bode and Teufer, Zeitschrift für anorganische und allgemeine Chemie 283, 18, 1956; COD 1534289"}], "calculated": {"the local density approximation": [{"method": "LDA", "program": "our DFT code", "values": {"volume": 17.64, "a": 6.185, "c": 4.792}, "minus_measured": {"volume": -2.0, "a": -0.205, "c": -0.208}, "volume_above_measured_percent": -10.2, "vCPU_hours": 0.02, "longest_run": "Our DFT code, LDA relaxation (9 atoms, 80 k-points, 6 steps): 7 s on 4 vCPUs (AMD EPYC)"}], "GGAs": [{"method": "AM05", "program": "VASP 6.6.1", "values": {"volume": 20.59, "a": 6.437, "c": 5.165}, "minus_measured": {"volume": 0.95, "a": 0.047, "c": 0.165}, "volume_above_measured_percent": 4.8}, {"method": "BLYP", "program": "our DFT code", "values": {"volume": 22.07, "a": 6.592, "c": 5.277}, "minus_measured": {"volume": 2.43, "a": 0.202, "c": 0.277}, "volume_above_measured_percent": 12.3, "vCPU_hours": 0.041, "longest_run": "Our DFT code, BLYP relaxation (9 atoms, 60 k-points, 9 steps): 14 s on 4 vCPUs (AMD EPYC)"}, {"method": "PBE", "program": "our DFT code", "values": {"volume": 21.06, "a": 6.501, "c": 5.178}, "minus_measured": {"volume": 1.42, "a": 0.111, "c": 0.178}, "volume_above_measured_percent": 7.2, "vCPU_hours": 0.031, "longest_run": "Our DFT code, PBE relaxation (9 atoms, 60 k-points, 7 steps): 7 s on 4 vCPUs (AMD EPYC)"}, {"method": "PBEsol", "program": "our DFT code", "values": {"volume": 19.34, "a": 6.34, "c": 5}, "minus_measured": {"volume": -0.3, "a": -0.05, "c": 0.0}, "volume_above_measured_percent": -1.6, "vCPU_hours": 0.03, "longest_run": "Our DFT code, PBEsol relaxation (9 atoms, 60 k-points, 5 steps): 6 s on 4 vCPUs (AMD EPYC)"}, {"method": "revPBE", "program": "our DFT code", "values": {"volume": 23.42, "a": 6.677, "c": 5.458}, "minus_measured": {"volume": 3.78, "a": 0.287, "c": 0.458}, "volume_above_measured_percent": 19.2, "vCPU_hours": 0.043, "longest_run": "Our DFT code, revPBE relaxation (9 atoms, 60 k-points, 10 steps): 12 s on 4 vCPUs (AMD EPYC)"}, {"method": "RPBE", "program": "our DFT code", "values": {"volume": 23.79, "a": 6.713, "c": 5.485}, "minus_measured": {"volume": 4.15, "a": 0.323, "c": 0.485}, "volume_above_measured_percent": 21.1, "vCPU_hours": 0.051, "longest_run": "Our DFT code, RPBE relaxation (9 atoms, 60 k-points, 11 steps): 17 s on 4 vCPUs (AMD EPYC)"}], "GGAs with dispersion forces": [{"method": "BEEF-vdW", "program": "VASP 6.6.1", "values": {"volume": 21.88, "a": 6.593, "c": 5.231}, "minus_measured": {"volume": 2.24, "a": 0.203, "c": 0.231}, "volume_above_measured_percent": 11.4}, {"method": "optB86b-vdW", "program": "VASP 6.6.1", "values": {"volume": 19.36, "a": 6.365, "c": 4.967}, "minus_measured": {"volume": -0.28, "a": -0.025, "c": -0.033}, "volume_above_measured_percent": -1.4}, {"method": "optB88-vdW", "program": "VASP 6.6.1", "values": {"volume": 19.39, "a": 6.375, "c": 4.959}, "minus_measured": {"volume": -0.25, "a": -0.015, "c": -0.041}, "volume_above_measured_percent": -1.3}, {"method": "PBE+D3", "program": "our DFT code", "values": {"volume": 20.17, "a": 6.434, "c": 5.063}, "minus_measured": {"volume": 0.53, "a": 0.044, "c": 0.063}, "volume_above_measured_percent": 2.7, "vCPU_hours": 0.032, "longest_run": "Our DFT code, PBE+D3 relaxation (9 atoms, 60 k-points, 6 steps): 6 s on 4 vCPUs (AMD EPYC)"}, {"method": "rev-vdW-DF2", "program": "VASP 6.6.1", "values": {"volume": 19.49, "a": 6.376, "c": 4.982}, "minus_measured": {"volume": -0.15, "a": -0.014, "c": -0.018}, "volume_above_measured_percent": -0.8}, {"method": "revPBE+D3", "program": "our DFT code", "values": {"volume": 21.33, "a": 6.542, "c": 5.18}, "minus_measured": {"volume": 1.69, "a": 0.152, "c": 0.18}, "volume_above_measured_percent": 8.6, "vCPU_hours": 0.033, "longest_run": "Our DFT code, revPBE+D3 relaxation (9 atoms, 60 k-points, 7 steps): 10 s on 4 vCPUs (AMD EPYC)"}, {"method": "rVV10", "program": "VASP 6.6.1", "values": {"volume": 19.26, "a": 6.37, "c": 4.934}, "minus_measured": {"volume": -0.38, "a": -0.02, "c": -0.066}, "volume_above_measured_percent": -1.9}, {"method": "vdW-DF-cx", "program": "VASP 6.6.1", "values": {"volume": 19.69, "a": 6.377, "c": 5.033}, "minus_measured": {"volume": 0.05, "a": -0.013, "c": 0.033}, "volume_above_measured_percent": 0.2}, {"method": "vdW-DF2", "program": "VASP 6.6.1", "values": {"volume": 20.65, "a": 6.508, "c": 5.066}, "minus_measured": {"volume": 1.01, "a": 0.118, "c": 0.066}, "volume_above_measured_percent": 5.1}, {"method": "vdW-DF3-opt2", "program": "VASP 6.6.1", "values": {"volume": 19.18, "a": 6.349, "c": 4.944}, "minus_measured": {"volume": -0.46, "a": -0.041, "c": -0.056}, "volume_above_measured_percent": -2.4}], "meta-GGAs": [{"method": "LAK", "program": "VASP 6.6.1", "values": {"volume": 19.15, "a": 6.36, "c": 4.921}, "minus_measured": {"volume": -0.49, "a": -0.03, "c": -0.079}, "volume_above_measured_percent": -2.5}, {"method": "MS2", "program": "VASP 6.6.1", "values": {"volume": 19.78, "a": 6.386, "c": 5.041}, "minus_measured": {"volume": 0.14, "a": -0.004, "c": 0.041}, "volume_above_measured_percent": 0.7}, {"method": "revTPSS", "program": "VASP 6.6.1", "values": {"volume": 20.55, "a": 6.44, "c": 5.15}, "minus_measured": {"volume": 0.91, "a": 0.05, "c": 0.15}, "volume_above_measured_percent": 4.6}, {"method": "r²SCAN", "program": "our DFT code", "values": {"volume": 19.54, "a": 6.382, "c": 4.986}, "minus_measured": {"volume": -0.1, "a": -0.008, "c": -0.014}, "volume_above_measured_percent": -0.5, "vCPU_hours": 0.052, "longest_run": "Our DFT code, r²SCAN relaxation (9 atoms, 60 k-points, 4 steps): 10 s on 4 vCPUs (AMD EPYC)"}, {"method": "r²SCAN+D3", "program": "our DFT code", "values": {"volume": 19.17, "a": 6.351, "c": 4.94}, "minus_measured": {"volume": -0.47, "a": -0.039, "c": -0.06}, "volume_above_measured_percent": -2.4, "vCPU_hours": 0.06, "longest_run": "Our DFT code, r²SCAN+D3 relaxation (9 atoms, 60 k-points, 5 steps): 11 s on 4 vCPUs (AMD EPYC)"}, {"method": "r²SCAN+D4", "program": "our DFT code", "values": {"volume": 19.33, "a": 6.363, "c": 4.962}, "minus_measured": {"volume": -0.31, "a": -0.027, "c": -0.038}, "volume_above_measured_percent": -1.6, "vCPU_hours": 0.047, "longest_run": "Our DFT code, r²SCAN+D4 relaxation (9 atoms, 36 k-points, 5 steps): 8 s on 4 vCPUs (AMD EPYC)"}, {"method": "r²SCAN+rVV10", "program": "our DFT code", "values": {"volume": 18.79, "a": 6.32, "c": 4.887}, "minus_measured": {"volume": -0.85, "a": -0.07, "c": -0.113}, "volume_above_measured_percent": -4.4, "vCPU_hours": 0.14, "longest_run": "Our DFT code, r²SCAN+rVV10 relaxation (9 atoms, 60 k-points, 6 steps): 28 s on 4 vCPUs (AMD EPYC)"}, {"method": "r²SCAN-L", "program": "VASP 6.6.1", "values": {"volume": 19.61, "a": 6.377, "c": 5.012}, "minus_measured": {"volume": -0.03, "a": -0.013, "c": 0.012}, "volume_above_measured_percent": -0.2}, {"method": "SCAN", "program": "VASP 6.6.1", "values": {"volume": 19.17, "a": 6.341, "c": 4.956}, "minus_measured": {"volume": -0.47, "a": -0.049, "c": -0.044}, "volume_above_measured_percent": -2.4}], "hybrid functionals": [{"method": "B3LYP", "program": "our DFT code", "values": {"volume": 21.17, "a": 6.524, "c": 5.168}, "minus_measured": {"volume": 1.53, "a": 0.134, "c": 0.168}, "volume_above_measured_percent": 7.8, "vCPU_hours": 0.41, "longest_run": "Our DFT code, B3LYP relaxation (9 atoms, 36 k-points, 6 steps): 59 s on 16 vCPUs (AMD EPYC)"}, {"method": "HSE06", "program": "our DFT code", "values": {"volume": 20.54, "a": 6.475, "c": 5.091}, "minus_measured": {"volume": 0.9, "a": 0.085, "c": 0.091}, "volume_above_measured_percent": 4.6, "vCPU_hours": 0.34, "longest_run": "Our DFT code, HSE06 relaxation (9 atoms, 36 k-points, 4 steps): 34 s on 16 vCPUs (AMD EPYC)"}, {"method": "HSE06+D3", "program": "our DFT code", "values": {"volume": 19.3, "a": 6.359, "c": 4.959}, "minus_measured": {"volume": -0.34, "a": -0.031, "c": -0.041}, "volume_above_measured_percent": -1.8, "vCPU_hours": 0.47, "longest_run": "Our DFT code, HSE06+D3 relaxation (9 atoms, 36 k-points, 5 steps): 45 s on 16 vCPUs (AMD EPYC)"}, {"method": "HSEsol", "program": "our DFT code", "values": {"volume": 19.22, "a": 6.337, "c": 4.974}, "minus_measured": {"volume": -0.42, "a": -0.053, "c": -0.026}, "volume_above_measured_percent": -2.2, "vCPU_hours": 0.44, "longest_run": "Our DFT code, HSEsol relaxation (9 atoms, 36 k-points, 4 steps): 52 s on 16 vCPUs (AMD EPYC)"}, {"method": "PBE0", "program": "our DFT code", "values": {"volume": 20.51, "a": 6.471, "c": 5.089}, "minus_measured": {"volume": 0.87, "a": 0.081, "c": 0.089}, "volume_above_measured_percent": 4.4, "vCPU_hours": 0.8, "longest_run": "Our DFT code, PBE0 relaxation (9 atoms, 36 k-points, 4 steps): 2.4 min on 16 vCPUs (Intel Xeon)"}, {"method": "r²SCAN0", "program": "our DFT code", "values": {"volume": 19.39, "a": 6.369, "c": 4.968}, "minus_measured": {"volume": -0.25, "a": -0.021, "c": -0.032}, "volume_above_measured_percent": -1.3, "vCPU_hours": 0.96, "longest_run": "Our DFT code, r²SCAN0 relaxation (9 atoms, 36 k-points, 4 steps): 2.9 min on 16 vCPUs (AMD EPYC)"}, {"method": "r²SCANh", "program": "our DFT code", "values": {"volume": 19.48, "a": 6.377, "c": 4.98}, "minus_measured": {"volume": -0.16, "a": -0.013, "c": -0.02}, "volume_above_measured_percent": -0.8, "vCPU_hours": 0.24, "longest_run": "Our DFT code, r²SCANh relaxation (9 atoms, 36 k-points, 3 steps): 25 s on 16 vCPUs (AMD EPYC)"}]}, "without_a_value": [{"methods": ["OFR2 in VASP"], "why": "Our set-up doesn't run it."}]}